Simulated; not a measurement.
{"formula": "ErVO4", "space_group": "I4_1/amd", "property": "cell", "units": {"volume": "Å³ per atom", "a": "Å", "c": "Å"}, "notes": ["The measured volume is a single paper's, mostly at room temperature, and other papers' can differ from it by 1 or 2%.", "A calculated cell leaves out zero-point and thermal expansion, unless its method names them.", "The starting structure is a measured one from the Crystallography Open Database, with 12 atoms in the primitive cell.", "Our PAW files hold the 4f electrons of Er in the core, as those of a trivalent ion, so its 4f moments and levels are left out unless a method treats that shell by name.", "The ground states with a U are in PBE+U (U = 2.4 eV on V).", "A method without structure_from relaxed the crystal itself. Its time sums all of its runs on this crystal, with any search of magnetic orders. A method with structure_from starts from that ground state, whose runs its time leaves out, and so does one with relaxed_again_from, which then relaxes the crystal by its own method. Runs on elements and free atoms, which many crystals share, are mostly left out too. Machines differ, so like runs' times can differ severalfold. K-points are counted before symmetry."], "measured": [{"quantity": "volume", "value": 13.17, "conditions": "at an unlisted temperature", "source": "Baglio and Sovers, Journal of Solid State Chemistry 3, 458, 1971; COD 1527109"}, {"quantity": "a", "value": 7.098, "conditions": "at an unlisted temperature", "source": "Baglio and Sovers, Journal of Solid State Chemistry 3, 458, 1971; COD 1527109"}, {"quantity": "c", "value": 6.272, "conditions": "at an unlisted temperature", "source": "Baglio and Sovers, Journal of Solid State Chemistry 3, 458, 1971; COD 1527109"}], "calculated": {"the local density approximation": [{"method": "LDA", "program": "our DFT code", "values": {"volume": 12.43, "a": 6.974, "c": 6.136}, "minus_measured": {"volume": -0.74, "a": -0.124, "c": -0.136}, "volume_above_measured_percent": -5.6, "vCPU_hours": 0.03, "longest_run": "Our DFT code, LDA relaxation (12 atoms, 4×4×4 k-mesh, 5 steps): 6 s on 4 vCPUs (AMD EPYC)"}], "GGAs": [{"method": "AM05", "program": "VASP 6.6.1", "values": {"volume": 12.91, "a": 7.069, "c": 6.2}, "minus_measured": {"volume": -0.26, "a": -0.029, "c": -0.072}, "volume_above_measured_percent": -1.9}, {"method": "BLYP", "program": "our DFT code", "values": {"volume": 13.67, "a": 7.194, "c": 6.339}, "minus_measured": {"volume": 0.5, "a": 0.096, "c": 0.067}, "volume_above_measured_percent": 3.8, "vCPU_hours": 0.039, "longest_run": "Our DFT code, BLYP relaxation (12 atoms, 4×4×4 k-mesh, 6 steps): 8 s on 4 vCPUs (AMD EPYC)"}, {"method": "PBE", "program": "our DFT code", "values": {"volume": 13.3, "a": 7.134, "c": 6.272}, "minus_measured": {"volume": 0.13, "a": 0.036, "c": 0.0}, "volume_above_measured_percent": 1.0, "vCPU_hours": 0.042, "longest_run": "Our DFT code, PBE relaxation (12 atoms, 4×4×4 k-mesh, 6 steps): 7 s on 4 vCPUs (AMD EPYC)"}, {"method": "PBEsol", "program": "our DFT code", "values": {"volume": 12.82, "a": 7.049, "c": 6.194}, "minus_measured": {"volume": -0.35, "a": -0.049, "c": -0.078}, "volume_above_measured_percent": -2.6, "vCPU_hours": 0.046, "longest_run": "Our DFT code, PBEsol single point (12 atoms, 4×4×4 k-mesh, spin-polarised): 9 s on 4 vCPUs (Intel Xeon)"}, {"method": "revPBE", "program": "our DFT code", "values": {"volume": 13.59, "a": 7.191, "c": 6.309}, "minus_measured": {"volume": 0.42, "a": 0.093, "c": 0.037}, "volume_above_measured_percent": 3.2, "vCPU_hours": 0.034, "longest_run": "Our DFT code, revPBE relaxation (12 atoms, 4×4×4 k-mesh, 6 steps): 8 s on 4 vCPUs (AMD EPYC)"}, {"method": "RPBE", "program": "our DFT code", "values": {"volume": 13.7, "a": 7.211, "c": 6.323}, "minus_measured": {"volume": 0.53, "a": 0.113, "c": 0.051}, "volume_above_measured_percent": 4.1, "vCPU_hours": 0.05, "longest_run": "Our DFT code, RPBE relaxation (12 atoms, 4×4×4 k-mesh, 6 steps): 17 s on 4 vCPUs (Intel Xeon)"}, {"method": "PBEsol, at 300 K with vibrations, on the crystal relaxed again in that", "program": "Our DFT code; the learned potential PET-OMat; the learned potential PET-MAD", "relaxed_again_from": "r²SCAN", "calculation": "quasi-harmonic phonons", "caution": "Some of these results are doubtful; see the notes after them.", "values": {"volume": 12.91}, "details": {"volume": "and 12.82 without them"}, "minus_measured": {"volume": -0.26}, "vCPU_hours": 3.0, "longest_run": "Our DFT code, PBEsol single point (24 atoms, 60 k-points): 47 s on 4 vCPUs (Intel Xeon)", "notes_on_the_results": {"notes": ["In DFT the crystal is stable at the wavevectors that were calculated, at the volume that it has at rest. But in the learned potential PET-OMat, which relaxes the structure in place of DFT, the crystal has an imaginary mode of 37i cm⁻¹ at rest or under a slight strain."]}}], "GGAs with dispersion forces": [{"method": "BEEF-vdW", "program": "VASP 6.6.1", "values": {"volume": 13.47, "a": 7.159, "c": 6.307}, "minus_measured": {"volume": 0.3, "a": 0.061, "c": 0.035}, "volume_above_measured_percent": 2.3}, {"method": "optB86b-vdW", "program": "VASP 6.6.1", "values": {"volume": 13.04, "a": 7.079, "c": 6.245}, "minus_measured": {"volume": -0.13, "a": -0.019, "c": -0.027}, "volume_above_measured_percent": -0.9}, {"method": "optB88-vdW", "program": "VASP 6.6.1", "values": {"volume": 13.15, "a": 7.095, "c": 6.269}, "minus_measured": {"volume": -0.02, "a": -0.003, "c": -0.003}, "volume_above_measured_percent": -0.1}, {"method": "PBE+D3", "program": "our DFT code", "values": {"volume": 13.06, "a": 7.083, "c": 6.249}, "minus_measured": {"volume": -0.11, "a": -0.015, "c": -0.023}, "volume_above_measured_percent": -0.8, "vCPU_hours": 0.043, "longest_run": "Our DFT code, PBE+D3 relaxation (12 atoms, 4×4×4 k-mesh, 8 steps): 10 s on 4 vCPUs (AMD EPYC)"}, {"method": "rev-vdW-DF2", "program": "VASP 6.6.1", "values": {"volume": 13.07, "a": 7.084, "c": 6.25}, "minus_measured": {"volume": -0.1, "a": -0.014, "c": -0.022}, "volume_above_measured_percent": -0.7}, {"method": "revPBE+D3", "program": "our DFT code", "values": {"volume": 13.11, "a": 7.088, "c": 6.265}, "minus_measured": {"volume": -0.06, "a": -0.01, "c": -0.007}, "volume_above_measured_percent": -0.4, "vCPU_hours": 0.039, "longest_run": "Our DFT code, revPBE+D3 relaxation (12 atoms, 4×4×4 k-mesh, 7 steps): 9 s on 4 vCPUs (AMD EPYC)"}, {"method": "rVV10", "program": "VASP 6.6.1", "values": {"volume": 13.39, "a": 7.132, "c": 6.317}, "minus_measured": {"volume": 0.22, "a": 0.034, "c": 0.045}, "volume_above_measured_percent": 1.7}, {"method": "vdW-DF-cx", "program": "VASP 6.6.1", "values": {"volume": 12.94, "a": 7.065, "c": 6.223}, "minus_measured": {"volume": -0.23, "a": -0.033, "c": -0.049}, "volume_above_measured_percent": -1.7}, {"method": "vdW-DF2", "program": "VASP 6.6.1", "values": {"volume": 13.89, "a": 7.212, "c": 6.407}, "minus_measured": {"volume": 0.72, "a": 0.114, "c": 0.135}, "volume_above_measured_percent": 5.5}, {"method": "vdW-DF3-opt2", "program": "VASP 6.6.1", "values": {"volume": 13.01, "a": 7.073, "c": 6.24}, "minus_measured": {"volume": -0.16, "a": -0.025, "c": -0.032}, "volume_above_measured_percent": -1.2}], "meta-GGAs": [{"method": "LAK", "program": "VASP 6.6.1", "values": {"volume": 13.2, "a": 7.094, "c": 6.295}, "minus_measured": {"volume": 0.03, "a": -0.004, "c": 0.023}, "volume_above_measured_percent": 0.3}, {"method": "MS2", "program": "VASP 6.6.1", "values": {"volume": 12.88, "a": 7.052, "c": 6.218}, "minus_measured": {"volume": -0.29, "a": -0.046, "c": -0.054}, "volume_above_measured_percent": -2.2}, {"method": "revTPSS", "program": "VASP 6.6.1", "values": {"volume": 13.1, "a": 7.098, "c": 6.241}, "minus_measured": {"volume": -0.07, "a": 0.0, "c": -0.031}, "volume_above_measured_percent": -0.5}, {"method": "r²SCAN", "program": "our DFT code", "values": {"volume": 12.94, "a": 7.06, "c": 6.233}, "minus_measured": {"volume": -0.23, "a": -0.038, "c": -0.039}, "volume_above_measured_percent": -1.7, "vCPU_hours": 0.068, "longest_run": "Our DFT code, r²SCAN single point (12 atoms, 4×4×4 k-mesh, spin-polarised): 10 s on 4 vCPUs (AMD EPYC)"}, {"method": "r²SCAN", "program": "VASP 6.6.1", "values": {"volume": 12.95, "a": 7.059, "c": 6.238}, "minus_measured": {"volume": -0.22, "a": -0.039, "c": -0.034}, "volume_above_measured_percent": -1.6}, {"method": "r²SCAN+D3", "program": "our DFT code", "values": {"volume": 12.85, "a": 7.04, "c": 6.222}, "minus_measured": {"volume": -0.32, "a": -0.058, "c": -0.05}, "volume_above_measured_percent": -2.4, "vCPU_hours": 0.042, "longest_run": "Our DFT code, r²SCAN+D3 relaxation (12 atoms, 4×4×4 k-mesh, 6 steps): 6 s on 4 vCPUs (AMD EPYC)"}, {"method": "r²SCAN+D4", "program": "our DFT code", "values": {"volume": 12.86, "a": 7.042, "c": 6.224}, "minus_measured": {"volume": -0.31, "a": -0.056, "c": -0.048}, "volume_above_measured_percent": -2.3, "vCPU_hours": 0.044, "longest_run": "Our DFT code, r²SCAN+D4 relaxation (12 atoms, 4×4×4 k-mesh, 6 steps): 6 s on 4 vCPUs (AMD EPYC)"}, {"method": "r²SCAN+rVV10", "program": "our DFT code", "values": {"volume": 12.83, "a": 7.035, "c": 6.221}, "minus_measured": {"volume": -0.34, "a": -0.063, "c": -0.051}, "volume_above_measured_percent": -2.6, "vCPU_hours": 0.05, "longest_run": "Our DFT code, r²SCAN+rVV10 single point with band energies (12 atoms, 4×4×4 k-mesh, bands at 60 k-points): 10 s on 4 vCPUs (Intel Xeon)"}, {"method": "SCAN", "program": "VASP 6.6.1", "values": {"volume": 12.81, "a": 7.03, "c": 6.22}, "minus_measured": {"volume": -0.36, "a": -0.068, "c": -0.052}, "volume_above_measured_percent": -2.7}, {"method": "r²SCAN, at 300 K with vibrations", "program": "Our DFT code; the learned potential PET-OMat; the learned potential PET-MAD", "structure_from": "r²SCAN", "calculation": "quasi-harmonic phonons", "caution": "Some of these results are doubtful; see the notes after them.", "values": {"volume": 13.03}, "details": {"volume": "and 12.94 without them"}, "minus_measured": {"volume": -0.14}, "vCPU_hours": 5.3, "longest_run": "Our DFT code, r²SCAN single point (48 atoms, 24 k-points): 60 s on 16 vCPUs (Intel Xeon)", "notes_on_the_results": {"notes": ["In DFT the crystal is stable at the wavevectors that were calculated, at the volume that it has at rest. But in the learned potential PET-OMat, which relaxes the structure in place of DFT, the crystal has an imaginary mode of 37i cm⁻¹ at rest or under a slight strain."]}}], "functionals with a Hubbard U": [{"method": "PBE+U", "program": "our DFT code", "values": {"volume": 13.32, "a": 7.133, "c": 6.282}, "minus_measured": {"volume": 0.15, "a": 0.035, "c": 0.01}, "volume_above_measured_percent": 1.2, "vCPU_hours": 0.049, "longest_run": "Our DFT code, PBE+U relaxation (12 atoms, 4×4×4 k-mesh, 7 steps): 11 s on 4 vCPUs (AMD EPYC)"}], "hybrid functionals": [{"method": "B3LYP", "program": "our DFT code", "values": {"volume": 13.27, "a": 7.12, "c": 6.282}, "minus_measured": {"volume": 0.1, "a": 0.022, "c": 0.01}, "volume_above_measured_percent": 0.8, "vCPU_hours": 0.48, "longest_run": "Our DFT code, B3LYP relaxation (12 atoms, 3×3×3 k-mesh, 5 steps): 66 s on 16 vCPUs (AMD EPYC)"}, {"method": "HSE06", "program": "our DFT code", "values": {"volume": 12.94, "a": 7.066, "c": 6.219}, "minus_measured": {"volume": -0.23, "a": -0.032, "c": -0.053}, "volume_above_measured_percent": -1.7, "vCPU_hours": 0.41, "longest_run": "Our DFT code, HSE06 relaxation (12 atoms, 3×3×3 k-mesh, 4 steps): 60 s on 16 vCPUs (Intel Xeon)"}, {"method": "HSE06+D3", "program": "our DFT code", "values": {"volume": 12.67, "a": 7.01, "c": 6.188}, "minus_measured": {"volume": -0.5, "a": -0.088, "c": -0.084}, "volume_above_measured_percent": -3.8, "vCPU_hours": 0.59, "longest_run": "Our DFT code, HSE06+D3 relaxation (12 atoms, 3×3×3 k-mesh, 5 steps): 86 s on 16 vCPUs (Intel Xeon)"}, {"method": "HSEsol", "program": "our DFT code", "values": {"volume": 12.61, "a": 7.004, "c": 6.169}, "minus_measured": {"volume": -0.56, "a": -0.094, "c": -0.103}, "volume_above_measured_percent": -4.2, "vCPU_hours": 0.52, "longest_run": "Our DFT code, HSEsol relaxation (12 atoms, 3×3×3 k-mesh, 5 steps): 72 s on 16 vCPUs (Intel Xeon)"}, {"method": "PBE0", "program": "our DFT code", "values": {"volume": 12.93, "a": 7.065, "c": 6.219}, "minus_measured": {"volume": -0.24, "a": -0.033, "c": -0.053}, "volume_above_measured_percent": -1.8, "vCPU_hours": 0.54, "longest_run": "Our DFT code, PBE0 relaxation (12 atoms, 3×3×3 k-mesh, 4 steps): 90 s on 16 vCPUs (AMD EPYC)"}, {"method": "r²SCAN0", "program": "our DFT code", "values": {"volume": 12.74, "a": 7.021, "c": 6.202}, "minus_measured": {"volume": -0.43, "a": -0.077, "c": -0.07}, "volume_above_measured_percent": -3.2, "vCPU_hours": 0.39, "longest_run": "Our DFT code, r²SCAN0 relaxation (12 atoms, 3×3×3 k-mesh, 6 steps): 50 s on 16 vCPUs (AMD EPYC)"}, {"method": "r²SCANh", "program": "our DFT code", "values": {"volume": 12.85, "a": 7.043, "c": 6.218}, "minus_measured": {"volume": -0.32, "a": -0.055, "c": -0.054}, "volume_above_measured_percent": -2.4, "vCPU_hours": 0.43, "longest_run": "Our DFT code, r²SCANh relaxation (12 atoms, 3×3×3 k-mesh, 5 steps): 69 s on 16 vCPUs (Intel Xeon)"}]}, "without_a_value": [{"methods": ["OFR2 in VASP"], "why": "Our set-up doesn't run it."}, {"methods": ["AFQMC on the volume, on r²SCAN in our DFT code"], "why": "Our set-up doesn't run it: AFQMC isn't set up for Er, for want of an atomic dataset with which its Hartree–Fock and RPA parts are known to be sound."}]}